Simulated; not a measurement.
{"formula": "PdGe", "space_group": "Pnma", "property": "cell", "units": {"volume": "Å³ per atom", "a": "Å", "b": "Å", "c": "Å"}, "notes": ["The measured volume is a single paper's, mostly at room temperature, and other papers' can differ from it by 1 or 2%.", "A calculated cell leaves out zero-point and thermal expansion, unless its method names them.", "The starting structure is a measured one from the Crystallography Open Database, with 8 atoms in the primitive cell.", "A method without structure_from relaxed the crystal itself. Its time sums all of its runs on this crystal, with any search of magnetic orders. A method with structure_from starts from that ground state, whose runs its time leaves out, and so does one with relaxed_again_from, which then relaxes the crystal by its own method. Runs on elements and free atoms, which many crystals share, are mostly left out too. Machines differ, so like runs' times can differ severalfold. K-points are counted before symmetry."], "measured": [{"quantity": "volume", "value": 15.75, "conditions": "at an unlisted temperature", "source": "Zeitschrift für Metallkunde 41, 358, 1950; COD 1541126"}, {"quantity": "a", "value": 5.782, "conditions": "at an unlisted temperature", "source": "Zeitschrift für Metallkunde 41, 358, 1950; COD 1541126"}, {"quantity": "b", "value": 3.481, "conditions": "at an unlisted temperature", "source": "Zeitschrift für Metallkunde 41, 358, 1950; COD 1541126"}, {"quantity": "c", "value": 6.259, "conditions": "at an unlisted temperature", "source": "Zeitschrift für Metallkunde 41, 358, 1950; COD 1541126"}], "calculated": {"learned potentials": [{"method": "MACE-MPA-0 (a learned potential that was trained on PBE), at its own relaxed structure and not DFT's", "program": "UPET 0.3.1; MACE 0.3.16; ASE 3.30", "calculation": "a look by learned potentials", "values": {"volume": 16.48}, "minus_measured": {"volume": 0.73}, "vCPU_hours": 0.3, "longest_run": "The learned potentials MACE-MPA-0, PET-MAD, PET-OMat and PET-OMATPES, relaxation in each (40 atoms): 52 s on 4 vCPUs (Intel Xeon)", "time_is_shared_with": ["PET-MAD", "PET-OMATPES", "PET-OMat"]}, {"method": "PET-MAD (a learned potential that was trained on r²SCAN), at its own relaxed structure and not DFT's", "program": "UPET 0.3.1; MACE 0.3.16; ASE 3.30", "calculation": "a look by learned potentials", "values": {"volume": 16.21}, "minus_measured": {"volume": 0.46}, "vCPU_hours": 0.3, "longest_run": "The learned potentials MACE-MPA-0, PET-MAD, PET-OMat and PET-OMATPES, relaxation in each (40 atoms): 52 s on 4 vCPUs (Intel Xeon)", "time_is_shared_with": ["PET-OMATPES", "PET-OMat", "MACE-MPA-0"]}, {"method": "PET-OMat (a learned potential that was trained on PBE), at its own relaxed structure and not DFT's", "program": "UPET 0.3.1; MACE 0.3.16; ASE 3.30", "calculation": "a look by learned potentials", "values": {"volume": 16.63}, "minus_measured": {"volume": 0.88}, "vCPU_hours": 0.3, "longest_run": "The learned potentials MACE-MPA-0, PET-MAD, PET-OMat and PET-OMATPES, relaxation in each (40 atoms): 52 s on 4 vCPUs (Intel Xeon)", "time_is_shared_with": ["PET-MAD", "PET-OMATPES", "MACE-MPA-0"]}, {"method": "PET-OMATPES (a learned potential that was trained on r²SCAN), at its own relaxed structure and not DFT's", "program": "UPET 0.3.1; MACE 0.3.16; ASE 3.30", "calculation": "a look by learned potentials", "values": {"volume": 16.15}, "minus_measured": {"volume": 0.4}, "vCPU_hours": 0.3, "longest_run": "The learned potentials MACE-MPA-0, PET-MAD, PET-OMat and PET-OMATPES, relaxation in each (40 atoms): 52 s on 4 vCPUs (Intel Xeon)", "time_is_shared_with": ["PET-MAD", "PET-OMat", "MACE-MPA-0"]}], "the local density approximation": [{"method": "LDA", "program": "our DFT code", "values": {"volume": 15.43, "a": 5.684, "b": 3.534, "c": 6.146}, "minus_measured": {"volume": -0.32, "a": -0.098, "b": 0.053, "c": -0.113}, "volume_above_measured_percent": -2.0, "vCPU_hours": 0.12, "longest_run": "Our DFT code, LDA relaxation (8 atoms, 320 k-points, 6 steps): 17 s on 4 vCPUs (AMD EPYC)"}], "GGAs": [{"method": "AM05", "program": "VASP 6.6.1", "values": {"volume": 15.74, "a": 5.738, "b": 3.536, "c": 6.206}, "minus_measured": {"volume": -0.01, "a": -0.044, "b": 0.055, "c": -0.053}, "volume_above_measured_percent": -0.1}, {"method": "BLYP", "program": "our DFT code", "values": {"volume": 17.88, "a": 5.994, "b": 3.682, "c": 6.481}, "minus_measured": {"volume": 2.13, "a": 0.212, "b": 0.201, "c": 0.222}, "volume_above_measured_percent": 13.5, "vCPU_hours": 0.091, "longest_run": "Our DFT code, BLYP relaxation (8 atoms, 320 k-points, 8 steps): 21 s on 4 vCPUs (AMD EPYC)"}, {"method": "PBE", "program": "VASP 6.6.1", "values": {"volume": 16.6, "a": 5.867, "b": 3.565, "c": 6.35}, "minus_measured": {"volume": 0.85, "a": 0.085, "b": 0.084, "c": 0.091}, "volume_above_measured_percent": 5.4}, {"method": "PBE", "program": "our DFT code", "values": {"volume": 16.59, "a": 5.859, "b": 3.569, "c": 6.347}, "minus_measured": {"volume": 0.84, "a": 0.077, "b": 0.088, "c": 0.088}, "volume_above_measured_percent": 5.3, "vCPU_hours": 0.087, "longest_run": "Our DFT code, PBE single point (8 atoms, 660 k-points): 16 s on 4 vCPUs (AMD EPYC)"}, {"method": "PBEsol", "program": "our DFT code", "values": {"volume": 15.82, "a": 5.734, "b": 3.556, "c": 6.208}, "minus_measured": {"volume": 0.07, "a": -0.048, "b": 0.075, "c": -0.051}, "volume_above_measured_percent": 0.5, "vCPU_hours": 0.12, "longest_run": "Our DFT code, PBEsol relaxation (8 atoms, 320 k-points, 6 steps): 17 s on 4 vCPUs (AMD EPYC)"}, {"method": "PBEsol", "program": "VASP 6.6.1", "values": {"volume": 15.83, "a": 5.747, "b": 3.549, "c": 6.209}, "minus_measured": {"volume": 0.08, "a": -0.035, "b": 0.068, "c": -0.05}, "volume_above_measured_percent": 0.5}, {"method": "revPBE", "program": "our DFT code", "values": {"volume": 16.88, "a": 5.896, "b": 3.583, "c": 6.392}, "minus_measured": {"volume": 1.13, "a": 0.114, "b": 0.102, "c": 0.133}, "volume_above_measured_percent": 7.2, "vCPU_hours": 0.078, "longest_run": "Our DFT code, revPBE relaxation (8 atoms, 320 k-points, 5 steps): 17 s on 4 vCPUs (AMD EPYC)"}, {"method": "RPBE", "program": "our DFT code", "values": {"volume": 16.99, "a": 5.911, "b": 3.587, "c": 6.412}, "minus_measured": {"volume": 1.24, "a": 0.129, "b": 0.106, "c": 0.153}, "volume_above_measured_percent": 7.9, "vCPU_hours": 0.087, "longest_run": "Our DFT code, RPBE relaxation (8 atoms, 320 k-points, 5 steps): 17 s on 4 vCPUs (AMD EPYC)"}], "GGAs with dispersion forces": [{"method": "BEEF-vdW", "program": "VASP 6.6.1", "values": {"volume": 16.98, "a": 5.939, "b": 3.555, "c": 6.434}, "minus_measured": {"volume": 1.23, "a": 0.157, "b": 0.074, "c": 0.175}, "volume_above_measured_percent": 7.8}, {"method": "optB86b-vdW", "program": "VASP 6.6.1", "values": {"volume": 16.2, "a": 5.812, "b": 3.561, "c": 6.263}, "minus_measured": {"volume": 0.45, "a": 0.03, "b": 0.08, "c": 0.004}, "volume_above_measured_percent": 2.9}, {"method": "optB88-vdW", "program": "VASP 6.6.1", "values": {"volume": 16.65, "a": 5.874, "b": 3.579, "c": 6.336}, "minus_measured": {"volume": 0.9, "a": 0.092, "b": 0.098, "c": 0.077}, "volume_above_measured_percent": 5.7}, {"method": "PBE+D3", "program": "our DFT code", "values": {"volume": 15.95, "a": 5.766, "b": 3.54, "c": 6.251}, "minus_measured": {"volume": 0.2, "a": -0.016, "b": 0.059, "c": -0.008}, "volume_above_measured_percent": 1.3, "vCPU_hours": 0.12, "longest_run": "Our DFT code, PBE+D3 relaxation (8 atoms, 320 k-points, 7 steps): 22 s on 4 vCPUs (AMD EPYC)"}, {"method": "rev-vdW-DF2", "program": "VASP 6.6.1", "values": {"volume": 16.3, "a": 5.811, "b": 3.577, "c": 6.275}, "minus_measured": {"volume": 0.55, "a": 0.029, "b": 0.096, "c": 0.016}, "volume_above_measured_percent": 3.5}, {"method": "revPBE+D3", "program": "our DFT code", "values": {"volume": 15.64, "a": 5.769, "b": 3.464, "c": 6.262}, "minus_measured": {"volume": -0.11, "a": -0.013, "b": -0.017, "c": 0.003}, "volume_above_measured_percent": -0.6, "vCPU_hours": 0.087, "longest_run": "Our DFT code, revPBE+D3 relaxation (8 atoms, 320 k-points, 7 steps): 16 s on 4 vCPUs (AMD EPYC)"}, {"method": "rVV10", "program": "VASP 6.6.1", "values": {"volume": 17.16, "a": 5.925, "b": 3.612, "c": 6.415}, "minus_measured": {"volume": 1.41, "a": 0.143, "b": 0.131, "c": 0.156}, "volume_above_measured_percent": 9.0}, {"method": "vdW-DF-cx", "program": "VASP 6.6.1", "values": {"volume": 15.92, "a": 5.768, "b": 3.549, "c": 6.224}, "minus_measured": {"volume": 0.17, "a": -0.014, "b": 0.068, "c": -0.035}, "volume_above_measured_percent": 1.1}, {"method": "vdW-DF2", "program": "VASP 6.6.1", "values": {"volume": 18.83, "a": 6.108, "b": 3.74, "c": 6.595}, "minus_measured": {"volume": 3.08, "a": 0.326, "b": 0.259, "c": 0.336}, "volume_above_measured_percent": 19.6}, {"method": "vdW-DF3-opt2", "program": "VASP 6.6.1", "values": {"volume": 16.24, "a": 5.803, "b": 3.574, "c": 6.265}, "minus_measured": {"volume": 0.49, "a": 0.021, "b": 0.093, "c": 0.006}, "volume_above_measured_percent": 3.2}], "meta-GGAs": [{"method": "LAK", "program": "VASP 6.6.1", "values": {"volume": 17.09, "a": 5.903, "b": 3.565, "c": 6.495}, "minus_measured": {"volume": 1.34, "a": 0.121, "b": 0.084, "c": 0.236}, "volume_above_measured_percent": 8.5}, {"method": "MS2", "program": "VASP 6.6.1", "values": {"volume": 15.75, "a": 5.743, "b": 3.535, "c": 6.205}, "minus_measured": {"volume": 0.0, "a": -0.039, "b": 0.054, "c": -0.054}, "volume_above_measured_percent": 0.0}, {"method": "OFR2", "program": "VASP 6.6.1", "values": {"volume": 15.87, "a": 5.739, "b": 3.561, "c": 6.212}, "minus_measured": {"volume": 0.12, "a": -0.043, "b": 0.08, "c": -0.047}, "volume_above_measured_percent": 0.8}, {"method": "revTPSS", "program": "VASP 6.6.1", "values": {"volume": 15.75, "a": 5.758, "b": 3.51, "c": 6.236}, "minus_measured": {"volume": 0.0, "a": -0.024, "b": 0.029, "c": -0.023}, "volume_above_measured_percent": 0.0}, {"method": "r²SCAN", "program": "our DFT code", "values": {"volume": 16.14, "a": 5.764, "b": 3.572, "c": 6.27}, "minus_measured": {"volume": 0.39, "a": -0.018, "b": 0.091, "c": 0.011}, "volume_above_measured_percent": 2.5, "vCPU_hours": 0.27, "longest_run": "Our DFT code, r²SCAN single point (8 atoms, 672 k-points): 37 s on 4 vCPUs (Intel Xeon)"}, {"method": "r²SCAN", "program": "VASP 6.6.1", "values": {"volume": 16.14, "a": 5.783, "b": 3.562, "c": 6.268}, "minus_measured": {"volume": 0.39, "a": 0.001, "b": 0.081, "c": 0.009}, "volume_above_measured_percent": 2.5}, {"method": "r²SCAN", "program": "ABINIT 10.8.3", "values": {"volume": 16.28, "a": 5.804, "b": 3.564, "c": 6.295}, "minus_measured": {"volume": 0.53, "a": 0.022, "b": 0.083, "c": 0.036}, "volume_above_measured_percent": 3.4}, {"method": "r²SCAN+D3", "program": "our DFT code", "values": {"volume": 15.86, "a": 5.734, "b": 3.547, "c": 6.237}, "minus_measured": {"volume": 0.11, "a": -0.048, "b": 0.066, "c": -0.022}, "volume_above_measured_percent": 0.7, "vCPU_hours": 0.18, "longest_run": "Our DFT code, r²SCAN+D3 single point (8 atoms, 672 k-points): 23 s on 4 vCPUs (AMD EPYC)"}, {"method": "r²SCAN+D4", "program": "our DFT code", "values": {"volume": 15.98, "a": 5.748, "b": 3.558, "c": 6.252}, "minus_measured": {"volume": 0.23, "a": -0.034, "b": 0.077, "c": -0.007}, "volume_above_measured_percent": 1.5, "vCPU_hours": 0.17, "longest_run": "Our DFT code, r²SCAN+D4 single point (8 atoms, 672 k-points): 20 s on 4 vCPUs (AMD EPYC)"}, {"method": "r²SCAN+rVV10", "program": "our DFT code", "values": {"volume": 15.94, "a": 5.743, "b": 3.556, "c": 6.245}, "minus_measured": {"volume": 0.19, "a": -0.039, "b": 0.075, "c": -0.014}, "volume_above_measured_percent": 1.2, "vCPU_hours": 0.2, "longest_run": "Our DFT code, r²SCAN+rVV10 single point (8 atoms, 240 k-points, spin-polarised, light settings): 17 s on 4 vCPUs (AMD EPYC)"}, {"method": "r²SCAN-L", "program": "VASP 6.6.1", "values": {"volume": 16.45, "a": 5.829, "b": 3.571, "c": 6.323}, "minus_measured": {"volume": 0.7, "a": 0.047, "b": 0.09, "c": 0.064}, "volume_above_measured_percent": 4.5}, {"method": "SCAN", "program": "VASP 6.6.1", "values": {"volume": 15.83, "a": 5.736, "b": 3.55, "c": 6.219}, "minus_measured": {"volume": 0.08, "a": -0.046, "b": 0.069, "c": -0.04}, "volume_above_measured_percent": 0.5}], "hybrid functionals": [{"method": "B3LYP", "program": "our DFT code", "values": {"volume": 17.06, "a": 5.897, "b": 3.649, "c": 6.341}, "minus_measured": {"volume": 1.31, "a": 0.115, "b": 0.168, "c": 0.082}, "volume_above_measured_percent": 8.3, "vCPU_hours": 2.5, "longest_run": "Our DFT code, B3LYP relaxation (8 atoms, 108 k-points, 6 steps): 3.9 min on 16 vCPUs (AMD EPYC)"}, {"method": "HSE06", "program": "our DFT code", "values": {"volume": 16.0, "a": 5.77, "b": 3.559, "c": 6.232}, "minus_measured": {"volume": 0.25, "a": -0.012, "b": 0.078, "c": -0.027}, "volume_above_measured_percent": 1.6, "vCPU_hours": 2.0, "longest_run": "Our DFT code, HSE06 relaxation (8 atoms, 108 k-points, 4 steps): 2.7 min on 16 vCPUs (AMD EPYC)"}, {"method": "HSE06", "program": "VASP 6.6.1", "values": {"volume": 15.93, "a": 5.811, "b": 3.446, "c": 6.364}, "minus_measured": {"volume": 0.18, "a": 0.029, "b": -0.035, "c": 0.105}, "volume_above_measured_percent": 1.2}, {"method": "HSE06+D3", "program": "our DFT code", "values": {"volume": 15.28, "a": 5.688, "b": 3.495, "c": 6.147}, "minus_measured": {"volume": -0.47, "a": -0.094, "b": 0.014, "c": -0.112}, "volume_above_measured_percent": -3.0, "vCPU_hours": 1.8, "longest_run": "Our DFT code, HSE06+D3 relaxation (8 atoms, 108 k-points, 6 steps): 2.5 min on 16 vCPUs (AMD EPYC)"}, {"method": "HSEsol", "program": "our DFT code", "values": {"volume": 15.55, "a": 5.713, "b": 3.534, "c": 6.161}, "minus_measured": {"volume": -0.2, "a": -0.069, "b": 0.053, "c": -0.098}, "volume_above_measured_percent": -1.3, "vCPU_hours": 2.0, "longest_run": "Our DFT code, HSEsol relaxation (8 atoms, 108 k-points, 6 steps): 3.7 min on 16 vCPUs (AMD EPYC)"}, {"method": "PBE0", "program": "our DFT code", "values": {"volume": 15.97, "a": 5.759, "b": 3.563, "c": 6.228}, "minus_measured": {"volume": 0.22, "a": -0.023, "b": 0.082, "c": -0.031}, "volume_above_measured_percent": 1.4, "vCPU_hours": 2.1, "longest_run": "Our DFT code, PBE0 relaxation (8 atoms, 108 k-points, 4 steps): 2.8 min on 16 vCPUs (AMD EPYC)"}, {"method": "r²SCAN0", "program": "our DFT code", "values": {"volume": 15.74, "a": 5.727, "b": 3.547, "c": 6.201}, "minus_measured": {"volume": -0.01, "a": -0.055, "b": 0.066, "c": -0.058}, "volume_above_measured_percent": 0.0, "vCPU_hours": 2.0, "longest_run": "Our DFT code, r²SCAN0 single point (8 atoms, 108 k-points, spin-polarised): 2.2 min on 16 vCPUs (Intel Xeon)"}, {"method": "r²SCANh", "program": "our DFT code", "values": {"volume": 15.96, "a": 5.747, "b": 3.567, "c": 6.229}, "minus_measured": {"volume": 0.21, "a": -0.035, "b": 0.086, "c": -0.03}, "volume_above_measured_percent": 1.4, "vCPU_hours": 1.7, "longest_run": "Our DFT code, r²SCANh relaxation (8 atoms, 108 k-points, 4 steps): 1.9 min on 16 vCPUs (AMD EPYC)"}]}}